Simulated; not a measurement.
{"formula": "AgCd2GaS4", "space_group": "Pmn2_1", "property": "cell", "units": {"volume": "Å³ per atom", "a": "Å", "b": "Å", "c": "Å"}, "notes": ["The measured volume is a single paper's, mostly at room temperature, and other papers' can differ from it by 1 or 2%.", "A calculated cell leaves out zero-point and thermal expansion, unless its method names them.", "The starting structure is a measured one from the Crystallography Open Database, with 16 atoms in the primitive cell.", "A method without structure_from relaxed the crystal itself. Its time sums all of its runs on this crystal, with any search of magnetic orders. A method with structure_from starts from that ground state, whose runs its time leaves out, and so does one with relaxed_again_from, which then relaxes the crystal by its own method. Runs on elements and free atoms, which many crystals share, are mostly left out too. Machines differ, so like runs' times can differ severalfold. K-points are counted before symmetry."], "measured": [{"quantity": "volume", "value": 23.3, "conditions": "at an unlisted temperature", "source": "Pervukhina et al., Acta Crystallographica E, 2005; COD 2205826"}, {"quantity": "a", "value": 8.139, "conditions": "at an unlisted temperature", "source": "Pervukhina et al., Acta Crystallographica E, 2005; COD 2205826"}, {"quantity": "b", "value": 6.939, "conditions": "at an unlisted temperature", "source": "Pervukhina et al., Acta Crystallographica E, 2005; COD 2205826"}, {"quantity": "c", "value": 6.601, "conditions": "at an unlisted temperature", "source": "Pervukhina et al., Acta Crystallographica E, 2005; COD 2205826"}], "calculated": {"the local density approximation": [{"method": "LDA", "program": "our DFT code", "values": {"volume": 22.03, "a": 7.958, "b": 6.805, "c": 6.507}, "minus_measured": {"volume": -1.27, "a": -0.181, "b": -0.134, "c": -0.094}, "volume_above_measured_percent": -5.5, "vCPU_hours": 0.27, "longest_run": "Our DFT code, LDA single point (16 atoms, 128 k-points): 39 s on 4 vCPUs (Intel Xeon)"}], "GGAs": [{"method": "AM05", "program": "VASP 6.6.1", "values": {"volume": 23.03, "a": 8.097, "b": 6.907, "c": 6.588}, "minus_measured": {"volume": -0.27, "a": -0.042, "b": -0.032, "c": -0.013}, "volume_above_measured_percent": -1.2}, {"method": "BLYP", "program": "our DFT code", "values": {"volume": 25.59, "a": 8.406, "b": 7.138, "c": 6.823}, "minus_measured": {"volume": 2.29, "a": 0.267, "b": 0.199, "c": 0.222}, "volume_above_measured_percent": 9.8, "vCPU_hours": 0.34, "longest_run": "Our DFT code, BLYP single point (16 atoms, 128 k-points): 44 s on 4 vCPUs (Intel Xeon)"}, {"method": "PBE", "program": "VASP 6.6.1", "values": {"volume": 24.12, "a": 8.235, "b": 7.004, "c": 6.69}, "minus_measured": {"volume": 0.82, "a": 0.096, "b": 0.065, "c": 0.089}, "volume_above_measured_percent": 3.5}, {"method": "PBE", "program": "our DFT code", "values": {"volume": 24.09, "a": 8.233, "b": 7.001, "c": 6.688}, "minus_measured": {"volume": 0.79, "a": 0.094, "b": 0.062, "c": 0.087}, "volume_above_measured_percent": 3.4, "vCPU_hours": 0.24, "longest_run": "Our DFT code, PBE single point (16 atoms, 36 k-points, spin-polarised): 36 s on 4 vCPUs (Intel Xeon)"}, {"method": "PBEsol", "program": "our DFT code", "values": {"volume": 22.81, "a": 8.065, "b": 6.882, "c": 6.575}, "minus_measured": {"volume": -0.49, "a": -0.074, "b": -0.057, "c": -0.026}, "volume_above_measured_percent": -2.1, "vCPU_hours": 0.19, "longest_run": "Our DFT code, PBEsol single point (16 atoms, 120 k-points): 41 s on 4 vCPUs (Intel Xeon)"}, {"method": "PBEsol", "program": "VASP 6.6.1", "values": {"volume": 22.83, "a": 8.068, "b": 6.884, "c": 6.576}, "minus_measured": {"volume": -0.47, "a": -0.071, "b": -0.055, "c": -0.025}, "volume_above_measured_percent": -2.0}, {"method": "revPBE", "program": "our DFT code", "values": {"volume": 24.85, "a": 8.329, "b": 7.069, "c": 6.752}, "minus_measured": {"volume": 1.55, "a": 0.19, "b": 0.13, "c": 0.151}, "volume_above_measured_percent": 6.6, "vCPU_hours": 0.23, "longest_run": "Our DFT code, revPBE single point (16 atoms, 96 k-points): 37 s on 4 vCPUs (Intel Xeon)"}, {"method": "RPBE", "program": "our DFT code", "values": {"volume": 25.15, "a": 8.367, "b": 7.095, "c": 6.777}, "minus_measured": {"volume": 1.85, "a": 0.228, "b": 0.156, "c": 0.176}, "volume_above_measured_percent": 7.9, "vCPU_hours": 0.24, "longest_run": "Our DFT code, RPBE relaxation (16 atoms, 36 k-points, 6 steps): 38 s on 4 vCPUs (Intel Xeon)"}], "GGAs with dispersion forces": [{"method": "BEEF-vdW", "program": "VASP 6.6.1", "values": {"volume": 24.67, "a": 8.319, "b": 7.036, "c": 6.744}, "minus_measured": {"volume": 1.37, "a": 0.18, "b": 0.097, "c": 0.143}, "volume_above_measured_percent": 5.9}, {"method": "optB86b-vdW", "program": "VASP 6.6.1", "values": {"volume": 23.44, "a": 8.157, "b": 6.925, "c": 6.639}, "minus_measured": {"volume": 0.14, "a": 0.018, "b": -0.014, "c": 0.038}, "volume_above_measured_percent": 0.6}, {"method": "optB88-vdW", "program": "VASP 6.6.1", "values": {"volume": 23.88, "a": 8.21, "b": 6.965, "c": 6.682}, "minus_measured": {"volume": 0.58, "a": 0.071, "b": 0.026, "c": 0.081}, "volume_above_measured_percent": 2.5}, {"method": "PBE+D3", "program": "our DFT code", "values": {"volume": 23.17, "a": 8.117, "b": 6.902, "c": 6.617}, "minus_measured": {"volume": -0.13, "a": -0.022, "b": -0.037, "c": 0.016}, "volume_above_measured_percent": -0.6, "vCPU_hours": 0.2, "longest_run": "Our DFT code, PBE+D3 single point (16 atoms, 120 k-points): 40 s on 4 vCPUs (Intel Xeon)"}, {"method": "rev-vdW-DF2", "program": "VASP 6.6.1", "values": {"volume": 23.55, "a": 8.167, "b": 6.937, "c": 6.65}, "minus_measured": {"volume": 0.25, "a": 0.028, "b": -0.002, "c": 0.049}, "volume_above_measured_percent": 1.1}, {"method": "revPBE+D3", "program": "our DFT code", "values": {"volume": 22.93, "a": 8.096, "b": 6.863, "c": 6.604}, "minus_measured": {"volume": -0.37, "a": -0.043, "b": -0.076, "c": 0.003}, "volume_above_measured_percent": -1.6, "vCPU_hours": 0.2, "longest_run": "Our DFT code, revPBE+D3 single point (16 atoms, 120 k-points): 41 s on 4 vCPUs (Intel Xeon)"}, {"method": "rVV10", "program": "VASP 6.6.1", "values": {"volume": 24.24, "a": 8.249, "b": 7.002, "c": 6.716}, "minus_measured": {"volume": 0.94, "a": 0.11, "b": 0.063, "c": 0.115}, "volume_above_measured_percent": 4.0}, {"method": "vdW-DF-cx", "program": "VASP 6.6.1", "values": {"volume": 23.08, "a": 8.112, "b": 6.891, "c": 6.605}, "minus_measured": {"volume": -0.22, "a": -0.027, "b": -0.048, "c": 0.004}, "volume_above_measured_percent": -1.0}, {"method": "vdW-DF2", "program": "VASP 6.6.1", "values": {"volume": 26.06, "a": 8.468, "b": 7.161, "c": 6.876}, "minus_measured": {"volume": 2.76, "a": 0.329, "b": 0.222, "c": 0.275}, "volume_above_measured_percent": 11.9}, {"method": "vdW-DF3-opt2", "program": "VASP 6.6.1", "values": {"volume": 23.4, "a": 8.149, "b": 6.923, "c": 6.637}, "minus_measured": {"volume": 0.1, "a": 0.01, "b": -0.016, "c": 0.036}, "volume_above_measured_percent": 0.4}], "meta-GGAs": [{"method": "LAK", "program": "VASP 6.6.1", "values": {"volume": 24.64, "a": 8.333, "b": 7.026, "c": 6.733}, "minus_measured": {"volume": 1.34, "a": 0.194, "b": 0.087, "c": 0.132}, "volume_above_measured_percent": 5.8}, {"method": "MS2", "program": "VASP 6.6.1", "values": {"volume": 23.41, "a": 8.172, "b": 6.921, "c": 6.623}, "minus_measured": {"volume": 0.11, "a": 0.033, "b": -0.018, "c": 0.022}, "volume_above_measured_percent": 0.5}, {"method": "OFR2", "program": "VASP 6.6.1", "values": {"volume": 23.02, "a": 8.114, "b": 6.885, "c": 6.594}, "minus_measured": {"volume": -0.28, "a": -0.025, "b": -0.054, "c": -0.007}, "volume_above_measured_percent": -1.2}, {"method": "revTPSS", "program": "VASP 6.6.1", "values": {"volume": 23.67, "a": 8.206, "b": 6.953, "c": 6.638}, "minus_measured": {"volume": 0.37, "a": 0.067, "b": 0.014, "c": 0.037}, "volume_above_measured_percent": 1.6}, {"method": "r²SCAN", "program": "our DFT code", "values": {"volume": 23.47, "a": 8.178, "b": 6.926, "c": 6.631}, "minus_measured": {"volume": 0.17, "a": 0.039, "b": -0.013, "c": 0.03}, "volume_above_measured_percent": 0.7, "vCPU_hours": 0.16, "longest_run": "Our DFT code, r²SCAN single point (16 atoms, 96 k-points): 34 s on 4 vCPUs (AMD EPYC)"}, {"method": "r²SCAN", "program": "VASP 6.6.1", "values": {"volume": 23.45, "a": 8.177, "b": 6.923, "c": 6.629}, "minus_measured": {"volume": 0.15, "a": 0.038, "b": -0.016, "c": 0.028}, "volume_above_measured_percent": 0.7}, {"method": "r²SCAN", "program": "ABINIT 10.8.3", "values": {"volume": 23.48, "a": 8.178, "b": 6.926, "c": 6.633}, "minus_measured": {"volume": 0.18, "a": 0.039, "b": -0.013, "c": 0.032}, "volume_above_measured_percent": 0.8}, {"method": "r²SCAN+D3", "program": "our DFT code", "values": {"volume": 23.09, "a": 8.129, "b": 6.887, "c": 6.599}, "minus_measured": {"volume": -0.21, "a": -0.01, "b": -0.052, "c": -0.002}, "volume_above_measured_percent": -0.9, "vCPU_hours": 0.23, "longest_run": "Our DFT code, r²SCAN+D3 single point (16 atoms, 120 k-points): 49 s on 4 vCPUs (AMD EPYC)"}, {"method": "r²SCAN+D4", "program": "our DFT code", "values": {"volume": 23.17, "a": 8.14, "b": 6.896, "c": 6.605}, "minus_measured": {"volume": -0.13, "a": 0.001, "b": -0.043, "c": 0.004}, "volume_above_measured_percent": -0.6, "vCPU_hours": 0.22, "longest_run": "Our DFT code, r²SCAN+D4 single point (16 atoms, 120 k-points): 47 s on 4 vCPUs (AMD EPYC)"}, {"method": "r²SCAN+rVV10", "program": "our DFT code", "values": {"volume": 23.13, "a": 8.133, "b": 6.889, "c": 6.606}, "minus_measured": {"volume": -0.17, "a": -0.006, "b": -0.05, "c": 0.005}, "volume_above_measured_percent": -0.7, "vCPU_hours": 0.28, "longest_run": "Our DFT code, r²SCAN+rVV10 single point (16 atoms, 36 k-points, spin-polarised): 37 s on 4 vCPUs (Intel Xeon)"}, {"method": "r²SCAN-L", "program": "VASP 6.6.1", "values": {"volume": 23.67, "a": 8.214, "b": 6.935, "c": 6.648}, "minus_measured": {"volume": 0.37, "a": 0.075, "b": -0.004, "c": 0.047}, "volume_above_measured_percent": 1.6}, {"method": "SCAN", "program": "VASP 6.6.1", "values": {"volume": 23.26, "a": 8.146, "b": 6.906, "c": 6.616}, "minus_measured": {"volume": -0.04, "a": 0.007, "b": -0.033, "c": 0.015}, "volume_above_measured_percent": -0.2}], "hybrid functionals": [{"method": "B3LYP", "program": "our DFT code", "values": {"volume": 24.8, "a": 8.336, "b": 7.058, "c": 6.745}, "minus_measured": {"volume": 1.5, "a": 0.197, "b": 0.119, "c": 0.144}, "volume_above_measured_percent": 6.5, "vCPU_hours": 1.4, "longest_run": "Our DFT code, B3LYP relaxation (16 atoms, 3×3×3 k-mesh, 5 steps): 2.5 min on 16 vCPUs (Intel Xeon)"}, {"method": "HSE06", "program": "our DFT code", "values": {"volume": 23.67, "a": 8.211, "b": 6.946, "c": 6.641}, "minus_measured": {"volume": 0.37, "a": 0.072, "b": 0.007, "c": 0.04}, "volume_above_measured_percent": 1.6, "vCPU_hours": 0.69, "longest_run": "Our DFT code, HSE06 relaxation (16 atoms, 3×3×3 k-mesh, 4 steps): 81 s on 16 vCPUs (Intel Xeon)"}, {"method": "HSE06", "program": "VASP 6.6.1", "values": {"volume": 23.67, "a": 8.2, "b": 6.954, "c": 6.641}, "minus_measured": {"volume": 0.37, "a": 0.061, "b": 0.015, "c": 0.04}, "volume_above_measured_percent": 1.6}, {"method": "HSE06+D3", "program": "our DFT code", "values": {"volume": 22.7, "a": 8.084, "b": 6.842, "c": 6.566}, "minus_measured": {"volume": -0.6, "a": -0.055, "b": -0.097, "c": -0.035}, "volume_above_measured_percent": -2.6, "vCPU_hours": 0.81, "longest_run": "Our DFT code, HSE06+D3 relaxation (16 atoms, 3×3×3 k-mesh, 5 steps): 75 s on 16 vCPUs (Intel Xeon)"}, {"method": "HSEsol", "program": "our DFT code", "values": {"volume": 22.8, "a": 8.092, "b": 6.867, "c": 6.564}, "minus_measured": {"volume": -0.5, "a": -0.047, "b": -0.072, "c": -0.037}, "volume_above_measured_percent": -2.2, "vCPU_hours": 2.3, "longest_run": "Our DFT code, HSEsol relaxation (16 atoms, 3×3×3 k-mesh, 4 steps): 6.4 min on 16 vCPUs (Intel Xeon)"}, {"method": "PBE0", "program": "our DFT code", "values": {"volume": 23.61, "a": 8.204, "b": 6.94, "c": 6.636}, "minus_measured": {"volume": 0.31, "a": 0.065, "b": 0.001, "c": 0.035}, "volume_above_measured_percent": 1.3, "vCPU_hours": 0.84, "longest_run": "Our DFT code, PBE0 relaxation (16 atoms, 3×3×3 k-mesh, 4 steps): 1.9 min on 16 vCPUs (Intel Xeon)"}, {"method": "r²SCAN0", "program": "our DFT code", "values": {"volume": 23.34, "a": 8.182, "b": 6.905, "c": 6.611}, "minus_measured": {"volume": 0.04, "a": 0.043, "b": -0.034, "c": 0.01}, "volume_above_measured_percent": 0.2, "vCPU_hours": 1.0, "longest_run": "Our DFT code, r²SCAN0 relaxation (16 atoms, 3×3×3 k-mesh, 4 steps): 2.4 min on 16 vCPUs (Intel Xeon)"}, {"method": "r²SCANh", "program": "our DFT code", "values": {"volume": 23.42, "a": 8.176, "b": 6.922, "c": 6.622}, "minus_measured": {"volume": 0.12, "a": 0.037, "b": -0.017, "c": 0.021}, "volume_above_measured_percent": 0.5, "vCPU_hours": 0.84, "longest_run": "Our DFT code, r²SCANh relaxation (16 atoms, 3×3×3 k-mesh, 3 steps): 1.9 min on 16 vCPUs (Intel Xeon)"}]}}